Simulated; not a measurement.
{"formula": "HgTe", "space_group": "F-43m", "property": "stiffness", "units": {"bulk modulus": "GPa", "isotropic shear modulus": "GPa", "elastic constant C₁₁": "GPa", "elastic constant C₁₂": "GPa", "elastic constant C₄₄": "GPa", "hardness": "GPa"}, "notes": ["Crystals usually soften as they warm, so a modulus that is measured at room temperature tends to lie below the true one at 0 K.", "A hardness depends on the load, and on the sample's defects and grain size.", "The starting structure is a measured one from the Crystallography Open Database, with 2 atoms in the primitive cell.", "A method without structure_from relaxed the crystal itself. Its time sums all of its runs on this crystal, with any search of magnetic orders. A method with structure_from starts from that ground state, whose runs its time leaves out, and so does one with relaxed_again_from, which then relaxes the crystal by its own method. Runs on elements and free atoms, which many crystals share, are mostly left out too. Machines differ, so like runs' times can differ severalfold. K-points are counted before symmetry."], "notes_on_several_methods": [{"methods": ["B3LYP", "PBE0", "r²SCAN0", "r²SCANh"], "note": "With unscreened exchange a metal's shear constants may be further off."}], "caution": "Some of these results are doubtful; see the notes after them.", "measured": [{"quantity": "bulk modulus", "value": 42.3, "source": "quoted by Toher et al., arXiv:1611.05714, 2016"}, {"quantity": "isotropic shear modulus", "value": 14.7, "source": "quoted by Toher et al., arXiv:1611.05714, 2016"}, {"quantity": "isotropic Poisson's ratio", "value": 0.344, "source": "quoted by Toher et al., arXiv:1611.05714, 2016"}, {"quantity": "elastic constant C₁₁", "value": 59.7, "source": "quoted by Markov et al., arXiv:1801.04324, 2018"}, {"quantity": "elastic constant C₁₂", "value": 41.5, "source": "quoted by Markov et al., arXiv:1801.04324, 2018"}, {"quantity": "elastic constant C₄₄", "value": 22.6, "source": "quoted by Markov et al., arXiv:1801.04324, 2018"}, {"quantity": "hardness", "value": 0.216, "conditions": "a mean Vickers hardness, by microindentation, on polished sections of the mineral", "source": "Young, thesis, 1961"}], "calculated": {"learned potentials": [{"method": "PET-OMat, Reuss's bound at 300 K, on a structure that the potential relaxed and DFT didn't", "program": "the learned potential PET-OMat", "relaxed_again_from": "r²SCAN+rVV10", "calculation": "quasi-harmonic phonons in a learned potential", "values": {"bulk modulus": 30.5}, "details": {"bulk modulus": "and 31.3 at 0 K without vibrations"}, "minus_measured": {"bulk modulus": -11.8}, "vCPU_hours": 0.04, "longest_run": "The learned potential PET-OMat, relaxation, and quasi-harmonic phonons in supercells (2-atom unit cell): 29 s on 4 vCPUs (AMD EPYC)"}], "the local density approximation": [{"method": "LDA", "program": "our DFT code", "structure_from": "LDA", "calculation": "small strains", "values": {"bulk modulus": 47.4, "isotropic shear modulus": 15.2, "isotropic Poisson's ratio": 0.355, "elastic constant C₁₁": 58.6, "elastic constant C₁₂": 41.8, "elastic constant C₄₄": 22.6}, "minus_measured": {"bulk modulus": 5.1, "isotropic shear modulus": 0.5, "isotropic Poisson's ratio": 0.011, "elastic constant C₁₁": -1.1, "elastic constant C₁₂": 0.3, "elastic constant C₄₄": 0.0}, "vCPU_hours": 0.34, "longest_run": "Our DFT code, LDA relaxation in a fixed cell for the elastic constants (2 atoms, 18×18×18 k-mesh, 3 steps): 62 s on 16 vCPUs (Intel Xeon)"}], "GGAs": [{"method": "AM05", "program": "VASP 6.6.1", "structure_from": "AM05", "calculation": "small strains", "values": {"bulk modulus": 39.0, "isotropic shear modulus": 15.0, "isotropic Poisson's ratio": 0.33, "elastic constant C₁₁": 50.3, "elastic constant C₁₂": 33.3, "elastic constant C₄₄": 21.9}, "minus_measured": {"bulk modulus": -3.3, "isotropic shear modulus": 0.3, "isotropic Poisson's ratio": -0.014, "elastic constant C₁₁": -9.4, "elastic constant C₁₂": -8.2, "elastic constant C₄₄": -0.7}}, {"method": "BLYP", "program": "our DFT code", "structure_from": "BLYP", "calculation": "small strains", "values": {"bulk modulus": 26.3, "isotropic shear modulus": 11.7, "isotropic Poisson's ratio": 0.306, "elastic constant C₁₁": 35.3, "elastic constant C₁₂": 21.8, "elastic constant C₄₄": 16.9}, "minus_measured": {"bulk modulus": -16.0, "isotropic shear modulus": -3.0, "isotropic Poisson's ratio": -0.038, "elastic constant C₁₁": -24.4, "elastic constant C₁₂": -19.7, "elastic constant C₄₄": -5.7}, "vCPU_hours": 0.47, "longest_run": "Our DFT code, BLYP relaxation in a fixed cell for the elastic constants (2 atoms, 17×17×17 k-mesh, 3 steps): 55 s on 16 vCPUs (Intel Xeon)"}, {"method": "PBE", "program": "our DFT code", "structure_from": "PBE", "calculation": "small strains", "values": {"bulk modulus": 34.2, "isotropic shear modulus": 13.1, "isotropic Poisson's ratio": 0.33, "elastic constant C₁₁": 44.0, "elastic constant C₁₂": 29.3, "elastic constant C₄₄": 19.3}, "minus_measured": {"bulk modulus": -8.1, "isotropic shear modulus": -1.6, "isotropic Poisson's ratio": -0.014, "elastic constant C₁₁": -15.7, "elastic constant C₁₂": -12.2, "elastic constant C₄₄": -3.3}, "vCPU_hours": 0.25, "longest_run": "Our DFT code, PBE relaxation in a fixed cell for the elastic constants (2 atoms, 18×18×18 k-mesh, 2 steps): 35 s on 16 vCPUs (Intel Xeon)"}, {"method": "PBEsol", "program": "our DFT code", "structure_from": "PBEsol", "calculation": "small strains", "values": {"bulk modulus": 42.1, "isotropic shear modulus": 14.2, "isotropic Poisson's ratio": 0.348, "elastic constant C₁₁": 52.6, "elastic constant C₁₂": 36.8, "elastic constant C₄₄": 21.1}, "minus_measured": {"bulk modulus": -0.2, "isotropic shear modulus": -0.5, "isotropic Poisson's ratio": 0.004, "elastic constant C₁₁": -7.1, "elastic constant C₁₂": -4.7, "elastic constant C₄₄": -1.5}, "vCPU_hours": 0.49, "longest_run": "Our DFT code, PBEsol relaxation in a fixed cell for the elastic constants (2 atoms, 18×18×18 k-mesh, 3 steps): 59 s on 16 vCPUs (Intel Xeon)"}, {"method": "PBEsol, Reuss's bound at 300 K, on the crystal relaxed again in that", "program": "Our DFT code; the learned potential PET-OMAD; the learned potential PET-MAD; the learned potential PET-OMat", "relaxed_again_from": "r²SCAN+rVV10", "calculation": "quasi-harmonic phonons", "notes": ["Learned potentials only chose its wavevectors and screened its stability."], "values": {"bulk modulus": 41.2}, "details": {"bulk modulus": "and 42.1 at 0 K without vibrations"}, "minus_measured": {"bulk modulus": -1.1}, "vCPU_hours": 2.3, "longest_run": "Our DFT code, PBEsol single point (12 atoms, 100 k-points): 2.2 min on 4 vCPUs (Intel Xeon)"}, {"method": "revPBE", "program": "our DFT code", "structure_from": "revPBE", "calculation": "small strains", "values": {"bulk modulus": 29.8, "isotropic shear modulus": 12.7, "isotropic Poisson's ratio": 0.313, "elastic constant C₁₁": 39.5, "elastic constant C₁₂": 24.9, "elastic constant C₄₄": 18.4}, "minus_measured": {"bulk modulus": -12.5, "isotropic shear modulus": -2.0, "isotropic Poisson's ratio": -0.031, "elastic constant C₁₁": -20.2, "elastic constant C₁₂": -16.6, "elastic constant C₄₄": -4.2}, "vCPU_hours": 0.37, "longest_run": "Our DFT code, revPBE relaxation in a fixed cell for the elastic constants (2 atoms, 17×17×17 k-mesh, 3 steps): 44 s on 16 vCPUs (Intel Xeon)"}, {"method": "RPBE", "program": "our DFT code", "structure_from": "RPBE", "calculation": "small strains", "values": {"bulk modulus": 28.4, "isotropic shear modulus": 12.5, "isotropic Poisson's ratio": 0.308, "elastic constant C₁₁": 38.0, "elastic constant C₁₂": 23.6, "elastic constant C₄₄": 18.1}, "minus_measured": {"bulk modulus": -13.9, "isotropic shear modulus": -2.2, "isotropic Poisson's ratio": -0.036, "elastic constant C₁₁": -21.7, "elastic constant C₁₂": -17.9, "elastic constant C₄₄": -4.5}, "vCPU_hours": 0.22, "longest_run": "Our DFT code, RPBE relaxation in a fixed cell for the elastic constants (2 atoms, 17×17×17 k-mesh, 3 steps): 38 s on 16 vCPUs (Intel Xeon)"}], "GGAs with dispersion forces": [{"method": "BEEF-vdW", "program": "VASP 6.6.1", "structure_from": "BEEF-vdW", "calculation": "small strains", "values": {"bulk modulus": 29.3, "isotropic shear modulus": 11.0, "isotropic Poisson's ratio": 0.333, "elastic constant C₁₁": 37.4, "elastic constant C₁₂": 25.2, "elastic constant C₄₄": 16.3}, "minus_measured": {"bulk modulus": -13.0, "isotropic shear modulus": -3.7, "isotropic Poisson's ratio": -0.011, "elastic constant C₁₁": -22.3, "elastic constant C₁₂": -16.3, "elastic constant C₄₄": -6.3}}, {"method": "optB86b-vdW", "program": "VASP 6.6.1", "structure_from": "optB86b-vdW", "calculation": "small strains", "values": {"bulk modulus": 38.5, "isotropic shear modulus": 11.9, "isotropic Poisson's ratio": 0.36, "elastic constant C₁₁": 47.0, "elastic constant C₁₂": 34.2, "elastic constant C₄₄": 17.9}, "minus_measured": {"bulk modulus": -3.8, "isotropic shear modulus": -2.8, "isotropic Poisson's ratio": 0.016, "elastic constant C₁₁": -12.7, "elastic constant C₁₂": -7.3, "elastic constant C₄₄": -4.7}}, {"method": "optB88-vdW", "program": "VASP 6.6.1", "structure_from": "optB88-vdW", "calculation": "small strains", "values": {"bulk modulus": 36.2, "isotropic shear modulus": 11.3, "isotropic Poisson's ratio": 0.358, "elastic constant C₁₁": 44.3, "elastic constant C₁₂": 32.2, "elastic constant C₄₄": 17.1}, "minus_measured": {"bulk modulus": -6.1, "isotropic shear modulus": -3.4, "isotropic Poisson's ratio": 0.014, "elastic constant C₁₁": -15.4, "elastic constant C₁₂": -9.3, "elastic constant C₄₄": -5.5}}, {"method": "PBE+D3", "program": "our DFT code", "structure_from": "PBE+D3", "calculation": "small strains", "values": {"bulk modulus": 39.8, "isotropic shear modulus": 12.3, "isotropic Poisson's ratio": 0.359, "elastic constant C₁₁": 48.6, "elastic constant C₁₂": 35.4, "elastic constant C₄₄": 18.7}, "minus_measured": {"bulk modulus": -2.5, "isotropic shear modulus": -2.4, "isotropic Poisson's ratio": 0.015, "elastic constant C₁₁": -11.1, "elastic constant C₁₂": -6.1, "elastic constant C₄₄": -3.9}, "vCPU_hours": 0.18, "longest_run": "Our DFT code, PBE+D3 relaxation in a fixed cell for the elastic constants (2 atoms, 18×18×18 k-mesh, 3 steps): 21 s on 16 vCPUs (Intel Xeon)"}, {"method": "rev-vdW-DF2", "program": "VASP 6.6.1", "structure_from": "rev-vdW-DF2", "calculation": "small strains", "values": {"bulk modulus": 37.4, "isotropic shear modulus": 12.0, "isotropic Poisson's ratio": 0.356, "elastic constant C₁₁": 46.0, "elastic constant C₁₂": 33.1, "elastic constant C₄₄": 18.0}, "minus_measured": {"bulk modulus": -4.9, "isotropic shear modulus": -2.7, "isotropic Poisson's ratio": 0.012, "elastic constant C₁₁": -13.7, "elastic constant C₁₂": -8.4, "elastic constant C₄₄": -4.6}}, {"method": "revPBE+D3", "program": "our DFT code", "structure_from": "revPBE+D3", "calculation": "small strains", "values": {"bulk modulus": 40.8, "isotropic shear modulus": 11.2, "isotropic Poisson's ratio": 0.375, "elastic constant C₁₁": 48.5, "elastic constant C₁₂": 36.9, "elastic constant C₄₄": 17.3}, "minus_measured": {"bulk modulus": -1.5, "isotropic shear modulus": -3.5, "isotropic Poisson's ratio": 0.031, "elastic constant C₁₁": -11.2, "elastic constant C₁₂": -4.6, "elastic constant C₄₄": -5.3}, "vCPU_hours": 0.48, "longest_run": "Our DFT code, revPBE+D3 relaxation in a fixed cell for the elastic constants (2 atoms, 18×18×18 k-mesh, 3 steps): 72 s on 16 vCPUs (Intel Xeon)"}, {"method": "rVV10", "program": "VASP 6.6.1", "structure_from": "rVV10", "calculation": "small strains", "values": {"bulk modulus": 35.7, "isotropic shear modulus": 10.8, "isotropic Poisson's ratio": 0.363, "elastic constant C₁₁": 43.3, "elastic constant C₁₂": 31.9, "elastic constant C₄₄": 16.5}, "minus_measured": {"bulk modulus": -6.6, "isotropic shear modulus": -3.9, "isotropic Poisson's ratio": 0.019, "elastic constant C₁₁": -16.4, "elastic constant C₁₂": -9.6, "elastic constant C₄₄": -6.1}}, {"method": "vdW-DF-cx", "program": "VASP 6.6.1", "structure_from": "vdW-DF-cx", "calculation": "small strains", "values": {"bulk modulus": 40.3, "isotropic shear modulus": 12.2, "isotropic Poisson's ratio": 0.362, "elastic constant C₁₁": 49.1, "elastic constant C₁₂": 35.9, "elastic constant C₄₄": 18.4}, "minus_measured": {"bulk modulus": -2.0, "isotropic shear modulus": -2.5, "isotropic Poisson's ratio": 0.018, "elastic constant C₁₁": -10.6, "elastic constant C₁₂": -5.6, "elastic constant C₄₄": -4.2}}, {"method": "vdW-DF2", "program": "VASP 6.6.1", "structure_from": "vdW-DF2", "calculation": "small strains", "values": {"bulk modulus": 25.7, "isotropic shear modulus": 8.91, "isotropic Poisson's ratio": 0.345, "elastic constant C₁₁": 32.1, "elastic constant C₁₂": 22.6, "elastic constant C₄₄": 13.6}, "minus_measured": {"bulk modulus": -16.6, "isotropic shear modulus": -5.79, "isotropic Poisson's ratio": 0.001, "elastic constant C₁₁": -27.6, "elastic constant C₁₂": -18.9, "elastic constant C₄₄": -9.0}}, {"method": "vdW-DF3-opt2", "program": "VASP 6.6.1", "structure_from": "vdW-DF3-opt2", "calculation": "small strains", "values": {"bulk modulus": 38.4, "isotropic shear modulus": 12.0, "isotropic Poisson's ratio": 0.358, "elastic constant C₁₁": 47.1, "elastic constant C₁₂": 34.0, "elastic constant C₄₄": 18.1}, "minus_measured": {"bulk modulus": -3.9, "isotropic shear modulus": -2.7, "isotropic Poisson's ratio": 0.014, "elastic constant C₁₁": -12.6, "elastic constant C₁₂": -7.5, "elastic constant C₄₄": -4.5}}], "meta-GGAs": [{"method": "LAK", "program": "VASP 6.6.1", "structure_from": "LAK", "calculation": "small strains", "values": {"bulk modulus": 33.8, "isotropic shear modulus": 13.2, "isotropic Poisson's ratio": 0.327, "elastic constant C₁₁": 43.7, "elastic constant C₁₂": 28.9, "elastic constant C₄₄": 19.4}, "minus_measured": {"bulk modulus": -8.5, "isotropic shear modulus": -1.5, "isotropic Poisson's ratio": -0.017, "elastic constant C₁₁": -16.0, "elastic constant C₁₂": -12.6, "elastic constant C₄₄": -3.2}}, {"method": "MS2", "program": "VASP 6.6.1", "structure_from": "MS2", "calculation": "small strains", "values": {"bulk modulus": 42.6, "isotropic shear modulus": 14.3, "isotropic Poisson's ratio": 0.349, "elastic constant C₁₁": 53.3, "elastic constant C₁₂": 37.2, "elastic constant C₄₄": 21.1}, "minus_measured": {"bulk modulus": 0.3, "isotropic shear modulus": -0.4, "isotropic Poisson's ratio": 0.005, "elastic constant C₁₁": -6.4, "elastic constant C₁₂": -4.3, "elastic constant C₄₄": -1.5}}, {"method": "OFR2", "program": "VASP 6.6.1", "structure_from": "OFR2", "calculation": "small strains", "values": {"bulk modulus": 42.3, "isotropic shear modulus": 13.3, "isotropic Poisson's ratio": 0.358, "elastic constant C₁₁": 52.0, "elastic constant C₁₂": 37.4, "elastic constant C₄₄": 19.8}, "minus_measured": {"bulk modulus": 0.0, "isotropic shear modulus": -1.4, "isotropic Poisson's ratio": 0.014, "elastic constant C₁₁": -7.7, "elastic constant C₁₂": -4.1, "elastic constant C₄₄": -2.8}}, {"method": "revTPSS", "program": "VASP 6.6.1", "structure_from": "revTPSS", "calculation": "small strains", "values": {"bulk modulus": 37.5, "isotropic shear modulus": 13.1, "isotropic Poisson's ratio": 0.344, "elastic constant C₁₁": 47.2, "elastic constant C₁₂": 32.6, "elastic constant C₄₄": 19.3}, "minus_measured": {"bulk modulus": -4.8, "isotropic shear modulus": -1.6, "isotropic Poisson's ratio": 0.0, "elastic constant C₁₁": -12.5, "elastic constant C₁₂": -8.9, "elastic constant C₄₄": -3.3}}, {"method": "r²SCAN", "program": "our DFT code", "structure_from": "r²SCAN", "calculation": "small strains", "values": {"bulk modulus": 40.0, "isotropic shear modulus": 13.8, "isotropic Poisson's ratio": 0.345, "elastic constant C₁₁": 50.2, "elastic constant C₁₂": 34.9, "elastic constant C₄₄": 20.4}, "minus_measured": {"bulk modulus": -2.3, "isotropic shear modulus": -0.9, "isotropic Poisson's ratio": 0.001, "elastic constant C₁₁": -9.5, "elastic constant C₁₂": -6.6, "elastic constant C₄₄": -2.2}, "vCPU_hours": 0.7, "longest_run": "Our DFT code, r²SCAN relaxation in a fixed cell for the elastic constants (2 atoms, 18×18×18 k-mesh, 3 steps): 2.0 min on 16 vCPUs (Intel Xeon)"}, {"method": "r²SCAN", "program": "VASP 6.6.1", "structure_from": "r²SCAN", "calculation": "small strains", "values": {"bulk modulus": 40.2, "isotropic shear modulus": 13.9, "isotropic Poisson's ratio": 0.345, "elastic constant C₁₁": 50.5, "elastic constant C₁₂": 35.0, "elastic constant C₄₄": 20.6}, "minus_measured": {"bulk modulus": -2.1, "isotropic shear modulus": -0.8, "isotropic Poisson's ratio": 0.001, "elastic constant C₁₁": -9.2, "elastic constant C₁₂": -6.5, "elastic constant C₄₄": -2.0}}, {"method": "r²SCAN+D3", "program": "our DFT code", "structure_from": "r²SCAN+D3", "calculation": "small strains", "values": {"bulk modulus": 42.5, "isotropic shear modulus": 13.6, "isotropic Poisson's ratio": 0.356, "elastic constant C₁₁": 52.4, "elastic constant C₁₂": 37.6, "elastic constant C₄₄": 20.4}, "minus_measured": {"bulk modulus": 0.2, "isotropic shear modulus": -1.1, "isotropic Poisson's ratio": 0.012, "elastic constant C₁₁": -7.3, "elastic constant C₁₂": -3.9, "elastic constant C₄₄": -2.2}, "vCPU_hours": 0.65, "longest_run": "Our DFT code, r²SCAN+D3 relaxation in a fixed cell for the elastic constants (2 atoms, 18×18×18 k-mesh, 3 steps): 90 s on 16 vCPUs (Intel Xeon)"}, {"method": "r²SCAN+D4", "program": "our DFT code", "structure_from": "r²SCAN+D4", "calculation": "small strains", "values": {"bulk modulus": 41.9, "isotropic shear modulus": 13.7, "isotropic Poisson's ratio": 0.353, "elastic constant C₁₁": 51.9, "elastic constant C₁₂": 36.9, "elastic constant C₄₄": 20.4}, "minus_measured": {"bulk modulus": -0.4, "isotropic shear modulus": -1.0, "isotropic Poisson's ratio": 0.009, "elastic constant C₁₁": -7.8, "elastic constant C₁₂": -4.6, "elastic constant C₄₄": -2.2}, "vCPU_hours": 0.78, "longest_run": "Our DFT code, r²SCAN+D4 relaxation in a fixed cell for the elastic constants (2 atoms, 18×18×18 k-mesh, 3 steps): 1.9 min on 16 vCPUs (Intel Xeon)"}, {"method": "r²SCAN+rVV10", "program": "our DFT code", "structure_from": "r²SCAN+rVV10", "calculation": "small strains", "values": {"bulk modulus": 43.2, "isotropic shear modulus": 13.2, "isotropic Poisson's ratio": 0.361, "elastic constant C₁₁": 52.8, "elastic constant C₁₂": 38.4, "elastic constant C₄₄": 19.9}, "minus_measured": {"bulk modulus": 0.9, "isotropic shear modulus": -1.5, "isotropic Poisson's ratio": 0.017, "elastic constant C₁₁": -6.9, "elastic constant C₁₂": -3.1, "elastic constant C₄₄": -2.7}, "vCPU_hours": 0.23, "longest_run": "Our DFT code, r²SCAN+rVV10 relaxation in a fixed cell for the elastic constants (2 atoms, 18×18×18 k-mesh, 3 steps): 28 s on 16 vCPUs (AMD EPYC)"}, {"method": "SCAN", "program": "VASP 6.6.1", "structure_from": "SCAN", "calculation": "small strains", "values": {"bulk modulus": 41.5, "isotropic shear modulus": 14.5, "isotropic Poisson's ratio": 0.344, "elastic constant C₁₁": 52.1, "elastic constant C₁₂": 36.2, "elastic constant C₄₄": 21.6}, "minus_measured": {"bulk modulus": -0.8, "isotropic shear modulus": -0.2, "isotropic Poisson's ratio": 0.0, "elastic constant C₁₁": -7.6, "elastic constant C₁₂": -5.3, "elastic constant C₄₄": -1.0}}], "hybrid functionals": [{"method": "B3LYP", "program": "our DFT code", "structure_from": "B3LYP", "calculation": "small strains in a hybrid", "notes": ["Our DFT code strained the relaxed crystal in B3LYP. Its stresses are corrected for a coarse k-mesh by runs of r²SCAN."], "caution": "Some of these results are doubtful; see the notes after them.", "values": {"bulk modulus": 33.4, "isotropic shear modulus": 14.4, "isotropic Poisson's ratio": 0.311, "elastic constant C₁₁": 44.7, "elastic constant C₁₂": 27.7, "elastic constant C₄₄": 20.5}, "minus_measured": {"bulk modulus": -8.9, "isotropic shear modulus": -0.3, "isotropic Poisson's ratio": -0.033, "elastic constant C₁₁": -15.0, "elastic constant C₁₂": -13.8, "elastic constant C₄₄": -2.1}, "vCPU_hours": 3.6, "longest_run": "Our DFT code, B3LYP single point for the elastic constants (2 atoms, 10×10×10 k-mesh): 3.0 min on 16 vCPUs (Intel Xeon)", "notes_on_the_results": {"notes": ["With 1,000 k-points on the coarse mesh in place of 729, the bulk and shear moduli are 33.4 and 14.4 GPa, and single strains' stiffnesses move by up to 1%."]}}, {"method": "HSE06", "program": "our DFT code", "structure_from": "HSE06", "calculation": "small strains in HSE06", "notes": ["Our DFT code strained the relaxed crystal in HSE06. Its stresses are corrected for a coarse k-mesh by runs of r²SCAN."], "caution": "Some of these results are doubtful; see the notes after them.", "values": {"bulk modulus": 40.5, "isotropic shear modulus": 15.6, "isotropic Poisson's ratio": 0.329, "elastic constant C₁₁": 52.6, "elastic constant C₁₂": 34.5, "elastic constant C₄₄": 22.5}, "minus_measured": {"bulk modulus": -1.8, "isotropic shear modulus": 0.9, "isotropic Poisson's ratio": -0.015, "elastic constant C₁₁": -7.1, "elastic constant C₁₂": -7.0, "elastic constant C₄₄": -0.1}, "vCPU_hours": 4.3, "longest_run": "Our DFT code, HSE06 relaxation in a fixed cell for the elastic constants (2 atoms, 9×9×9 k-mesh, 3 steps): 7.0 min on 16 vCPUs (Intel Xeon)", "notes_on_the_results": {"notes": ["With 1,000 k-points on the coarse mesh in place of 729, the bulk and shear moduli are 40.5 and 15.6 GPa, and single strains' stiffnesses move by up to 1%."]}}, {"method": "HSE06+D3", "program": "our DFT code", "structure_from": "HSE06+D3", "calculation": "small strains in HSE06", "notes": ["Our DFT code strained the relaxed crystal in HSE06+D3. Its stresses are corrected for a coarse k-mesh by runs of r²SCAN+rVV10."], "caution": "Some of these results are doubtful; see the notes after them.", "values": {"bulk modulus": 48.0, "isotropic shear modulus": 14.9, "isotropic Poisson's ratio": 0.359, "elastic constant C₁₁": 58.9, "elastic constant C₁₂": 42.5, "elastic constant C₄₄": 22.1}, "minus_measured": {"bulk modulus": 5.7, "isotropic shear modulus": 0.2, "isotropic Poisson's ratio": 0.015, "elastic constant C₁₁": -0.8, "elastic constant C₁₂": 1.0, "elastic constant C₄₄": -0.5}, "vCPU_hours": 3.0, "longest_run": "Our DFT code, HSE06+D3 relaxation in a fixed cell for the elastic constants (2 atoms, 9×9×9 k-mesh, 4 steps): 2.5 min on 16 vCPUs (Intel Xeon)", "notes_on_the_results": {"notes": ["With 1,000 k-points on the coarse mesh in place of 729, the bulk and shear moduli are 48.0 and 14.9 GPa, and single strains' stiffnesses move by up to 1%."]}}, {"method": "HSEsol", "program": "our DFT code", "structure_from": "HSEsol", "calculation": "small strains in a hybrid", "notes": ["Our DFT code strained the relaxed crystal in HSEsol. Its stresses are corrected for a coarse k-mesh by runs of r²SCAN."], "caution": "Some of these results are doubtful; see the notes after them.", "values": {"bulk modulus": 46.1, "isotropic shear modulus": 16.4, "isotropic Poisson's ratio": 0.341, "elastic constant C₁₁": 58.8, "elastic constant C₁₂": 39.8, "elastic constant C₄₄": 23.7}, "minus_measured": {"bulk modulus": 3.8, "isotropic shear modulus": 1.7, "isotropic Poisson's ratio": -0.003, "elastic constant C₁₁": -0.9, "elastic constant C₁₂": -1.7, "elastic constant C₄₄": 1.1}, "vCPU_hours": 2.3, "longest_run": "Our DFT code, HSEsol relaxation in a fixed cell for the elastic constants (2 atoms, 9×9×9 k-mesh, 4 steps): 2.4 min on 16 vCPUs (AMD EPYC)", "notes_on_the_results": {"notes": ["With 1,000 k-points on the coarse mesh in place of 729, the bulk and shear moduli are 46.1 and 16.4 GPa, and single strains' stiffnesses move by up to 1%."]}}, {"method": "PBE0", "program": "our DFT code", "structure_from": "PBE0", "calculation": "small strains in a hybrid", "notes": ["Our DFT code strained the relaxed crystal in PBE0. Its stresses are corrected for a coarse k-mesh by runs of r²SCAN."], "caution": "Some of these results are doubtful; see the notes after them.", "values": {"bulk modulus": 41.3, "isotropic shear modulus": 15.7, "isotropic Poisson's ratio": 0.331, "elastic constant C₁₁": 53.6, "elastic constant C₁₂": 35.2, "elastic constant C₄₄": 22.5}, "minus_measured": {"bulk modulus": -1.0, "isotropic shear modulus": 1.0, "isotropic Poisson's ratio": -0.013, "elastic constant C₁₁": -6.1, "elastic constant C₁₂": -6.3, "elastic constant C₄₄": -0.1}, "vCPU_hours": 3.8, "longest_run": "Our DFT code, PBE0 relaxation in a fixed cell for the elastic constants (2 atoms, 9×9×9 k-mesh, 4 steps): 3.5 min on 16 vCPUs (Intel Xeon)", "notes_on_the_results": {"notes": ["With 1,000 k-points on the coarse mesh in place of 729, the bulk and shear moduli are 41.4 and 15.8 GPa, and single strains' stiffnesses move by up to 1%."]}}, {"method": "r²SCAN0", "program": "our DFT code", "structure_from": "r²SCAN0", "calculation": "small strains in a hybrid", "notes": ["Our DFT code strained the relaxed crystal in r²SCAN0. Its stresses are corrected for a coarse k-mesh by runs of r²SCAN."], "caution": "Some of these results are doubtful; see the notes after them.", "values": {"bulk modulus": 44.7, "isotropic shear modulus": 16.2, "isotropic Poisson's ratio": 0.338, "elastic constant C₁₁": 57.2, "elastic constant C₁₂": 38.5, "elastic constant C₄₄": 23.4}, "minus_measured": {"bulk modulus": 2.4, "isotropic shear modulus": 1.5, "isotropic Poisson's ratio": -0.006, "elastic constant C₁₁": -2.5, "elastic constant C₁₂": -3.0, "elastic constant C₄₄": 0.8}, "vCPU_hours": 3.2, "longest_run": "Our DFT code, r²SCAN0 relaxation in a fixed cell for the elastic constants (2 atoms, 9×9×9 k-mesh, 4 steps): 3.8 min on 16 vCPUs (Intel Xeon)", "notes_on_the_results": {"notes": ["With 1,000 k-points on the coarse mesh in place of 729, the bulk and shear moduli are 44.8 and 16.3 GPa, and single strains' stiffnesses move by up to 1%."]}}, {"method": "r²SCANh", "program": "our DFT code", "structure_from": "r²SCANh", "calculation": "small strains in a hybrid", "notes": ["Our DFT code strained the relaxed crystal in r²SCANh. Its stresses are corrected for a coarse k-mesh by runs of r²SCAN."], "caution": "Some of these results are doubtful; see the notes after them.", "values": {"bulk modulus": 41.9, "isotropic shear modulus": 14.8, "isotropic Poisson's ratio": 0.342, "elastic constant C₁₁": 53.1, "elastic constant C₁₂": 36.4, "elastic constant C₄₄": 21.6}, "minus_measured": {"bulk modulus": -0.4, "isotropic shear modulus": 0.1, "isotropic Poisson's ratio": -0.002, "elastic constant C₁₁": -6.6, "elastic constant C₁₂": -5.1, "elastic constant C₄₄": -1.0}, "vCPU_hours": 2.4, "longest_run": "Our DFT code, r²SCANh relaxation in a fixed cell for the elastic constants (2 atoms, 9×9×9 k-mesh, 2 steps): 2.2 min on 16 vCPUs (Intel Xeon)", "notes_on_the_results": {"notes": ["With 1,000 k-points on the coarse mesh in place of 729, the bulk and shear moduli are 41.9 and 14.8 GPa, and single strains' stiffnesses move by up to 1%."]}}], "the RPA": [{"method": "RPA", "program": "our DFT code", "structure_from": "r²SCAN+rVV10", "calculation": "the RPA on the bulk modulus", "uncertainty_of_the_calculation": {"bulk modulus": 2.1}, "values": {"bulk modulus": 44.3}, "minus_measured": {"bulk modulus": 2.0}, "vCPU_hours": 85, "longest_run": "Our DFT code, RPA@r²SCAN total energy at reduced cutoffs with its ground state (2 atoms, 6×6×6 k-mesh, 143 empty bands, 200 eV response cutoff): 27 min on 32 vCPUs (Intel Xeon)"}]}, "without_a_value": [{"methods": ["AFQMC on the volume"], "why": "Our set-up doesn't run it: As it's set up here, AFQMC walks closed shells at one k-point, so it takes only an insulator without moments, and this crystal isn't one."}, {"methods": ["quasi-harmonic phonons (functional: r2SCAN)", "quasi-harmonic phonons in a learned potential (potential: PET-MAD)", "quasi-harmonic phonons in a learned potential (potential: PET-OMAD)"], "why": "It ran, and gave no value of this that we count."}], "notes_on_the_results": {"notes_on_several_methods": [{"methods": ["B3LYP", "HSE06", "HSE06+D3", "HSEsol", "PBE0", "r²SCAN0", "r²SCANh"], "note": "r²SCAN has next to no gap there, so that correction is rough."}]}}